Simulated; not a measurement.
{"formula": "BaFeSi4O10", "space_group": "P4/ncc", "property": "cell", "units": {"volume": "Å³ per atom", "a": "Å", "c": "Å"}, "notes": ["The measured volume is a single paper's, mostly at room temperature, and other papers' can differ from it by 1 or 2%.", "A calculated cell leaves out zero-point and thermal expansion, unless its method names them.", "The starting structure is a measured one from the Crystallography Open Database, with 64 atoms in the primitive cell.", "The ground states with a U are in r²SCAN+U (U = 2.5 eV on Fe) and PBE+U (U = 3.5 eV on Fe).", "Each ground state has the lowest of a few collinear magnetic orders, which needn't be the real crystal's.", "A method without structure_from relaxed the crystal itself. Its time sums all of its runs on this crystal, with any search of magnetic orders. A method with structure_from starts from that ground state, whose runs its time leaves out, and so does one with relaxed_again_from, which then relaxes the crystal by its own method. Runs on elements and free atoms, which many crystals share, are mostly left out too. Machines differ, so like runs' times can differ severalfold. K-points are counted before symmetry."], "caution": "Some of these results are doubtful; see the notes after them.", "measured": [{"quantity": "volume", "value": 14.19, "conditions": "at an unlisted temperature", "source": "Hazen and Burnham, American Mineralogist 59, 1166, 1974; COD 9000418"}, {"quantity": "a", "value": 7.516, "conditions": "at an unlisted temperature", "source": "Hazen and Burnham, American Mineralogist 59, 1166, 1974; COD 9000418"}, {"quantity": "c", "value": 16.077, "conditions": "at an unlisted temperature", "source": "Hazen and Burnham, American Mineralogist 59, 1166, 1974; COD 9000418"}], "calculated": {"the local density approximation": [{"method": "LDA", "program": "our DFT code", "values": {"volume": 13.82, "a": 7.439, "c": 15.982}, "minus_measured": {"volume": -0.37, "a": -0.077, "c": -0.095}, "volume_above_measured_percent": -2.6, "magnetic_order": "ferromagnetic, undecided", "vCPU_hours": 2.5, "longest_run": "Our DFT code, LDA single point (128 atoms, 32 k-points, spin-polarised): 71 s on 16 vCPUs (AMD EPYC)"}], "GGAs": [{"method": "AM05", "program": "VASP 6.6.1", "values": {"volume": 14.48, "a": 7.529, "c": 16.35}, "minus_measured": {"volume": 0.29, "a": 0.013, "c": 0.273}, "volume_above_measured_percent": 2.0, "magnetic_order": "antiferromagnetic, undecided"}, {"method": "BLYP", "program": "our DFT code", "values": {"volume": 15.15, "a": 7.627, "c": 16.668}, "minus_measured": {"volume": 0.96, "a": 0.111, "c": 0.591}, "volume_above_measured_percent": 6.8, "magnetic_order": "ferromagnetic, undecided", "vCPU_hours": 1.1, "longest_run": "Our DFT code, BLYP single point with band energies (64 atoms, 75 k-points, bands at 15 k-points, spin-polarised): 39 s on 16 vCPUs (AMD EPYC)"}, {"method": "PBE", "program": "our DFT code", "values": {"volume": 14.8, "a": 7.581, "c": 16.484}, "minus_measured": {"volume": 0.61, "a": 0.065, "c": 0.407}, "volume_above_measured_percent": 4.3, "magnetic_order": "antiferromagnetic, undecided", "vCPU_hours": 1.2, "longest_run": "Our DFT code, PBE single point with band energies (64 atoms, 75 k-points, bands at 35 k-points, spin-polarised): 55 s on 16 vCPUs (AMD EPYC)"}, {"method": "PBEsol", "program": "our DFT code", "values": {"volume": 14.3, "a": 7.512, "c": 16.226}, "minus_measured": {"volume": 0.11, "a": -0.004, "c": 0.149}, "volume_above_measured_percent": 0.8, "magnetic_order": "antiferromagnetic, undecided", "vCPU_hours": 1.1, "longest_run": "Our DFT code, PBEsol single point with band energies (64 atoms, 75 k-points, bands at 29 k-points, spin-polarised): 59 s on 16 vCPUs (AMD EPYC)"}, {"method": "revPBE", "program": "our DFT code", "values": {"volume": 15.19, "a": 7.63, "c": 16.693}, "minus_measured": {"volume": 1.0, "a": 0.114, "c": 0.616}, "volume_above_measured_percent": 7.0, "magnetic_order": "ferromagnetic, undecided", "vCPU_hours": 1.2, "longest_run": "Our DFT code, revPBE single point with band energies (64 atoms, 75 k-points, bands at 16 k-points, spin-polarised): 56 s on 16 vCPUs (AMD EPYC)"}, {"method": "RPBE", "program": "our DFT code", "values": {"volume": 15.31, "a": 7.648, "c": 16.751}, "minus_measured": {"volume": 1.12, "a": 0.132, "c": 0.674}, "volume_above_measured_percent": 7.9, "magnetic_order": "ferromagnetic, undecided", "vCPU_hours": 1.3, "longest_run": "Our DFT code, RPBE single point (64 atoms, 75 k-points, spin-polarised): 52 s on 16 vCPUs (AMD EPYC)"}], "GGAs with dispersion forces": [{"method": "BEEF-vdW", "program": "VASP 6.6.1", "values": {"volume": 14.89, "a": 7.603, "c": 16.488}, "minus_measured": {"volume": 0.7, "a": 0.087, "c": 0.411}, "volume_above_measured_percent": 4.9, "magnetic_order": "ferromagnetic, undecided"}, {"method": "optB86b-vdW", "program": "VASP 6.6.1", "values": {"volume": 14.44, "a": 7.552, "c": 16.203}, "minus_measured": {"volume": 0.25, "a": 0.036, "c": 0.126}, "volume_above_measured_percent": 1.7, "magnetic_order": "antiferromagnetic, undecided"}, {"method": "optB88-vdW", "program": "VASP 6.6.1", "values": {"volume": 14.5, "a": 7.563, "c": 16.228}, "minus_measured": {"volume": 0.31, "a": 0.047, "c": 0.151}, "volume_above_measured_percent": 2.2, "magnetic_order": "antiferromagnetic, undecided"}, {"method": "PBE+D3", "program": "our DFT code", "caution": "Some of these results are doubtful; see the notes after them.", "values": {"volume": 14.47, "a": 7.551, "c": 16.247}, "minus_measured": {"volume": 0.28, "a": 0.035, "c": 0.17}, "volume_above_measured_percent": 2.0, "magnetic_order": "antiferromagnetic, undecided", "vCPU_hours": 1.3, "longest_run": "Our DFT code, PBE+D3 single point (64 atoms, 75 k-points, spin-polarised): 56 s on 16 vCPUs (AMD EPYC)"}, {"method": "rev-vdW-DF2", "program": "VASP 6.6.1", "values": {"volume": 14.48, "a": 7.553, "c": 16.238}, "minus_measured": {"volume": 0.29, "a": 0.037, "c": 0.161}, "volume_above_measured_percent": 2.0, "magnetic_order": "antiferromagnetic, undecided"}, {"method": "revPBE+D3", "program": "our DFT code", "caution": "Some of these results are doubtful; see the notes after them.", "values": {"volume": 14.54, "a": 7.568, "c": 16.252}, "minus_measured": {"volume": 0.35, "a": 0.052, "c": 0.175}, "volume_above_measured_percent": 2.5, "magnetic_order": "ferromagnetic, undecided", "vCPU_hours": 1.2, "longest_run": "Our DFT code, revPBE+D3 single point with band energies (64 atoms, 75 k-points, bands at 16 k-points, spin-polarised): 53 s on 16 vCPUs (AMD EPYC)"}, {"method": "rVV10", "program": "VASP 6.6.1", "values": {"volume": 14.64, "a": 7.59, "c": 16.264}, "minus_measured": {"volume": 0.45, "a": 0.074, "c": 0.187}, "volume_above_measured_percent": 3.2, "magnetic_order": "antiferromagnetic, undecided"}, {"method": "vdW-DF-cx", "program": "VASP 6.6.1", "values": {"volume": 14.38, "a": 7.541, "c": 16.19}, "minus_measured": {"volume": 0.19, "a": 0.025, "c": 0.113}, "volume_above_measured_percent": 1.4, "magnetic_order": "antiferromagnetic, undecided"}, {"method": "vdW-DF2", "program": "VASP 6.6.1", "values": {"volume": 15.1, "a": 7.654, "c": 16.497}, "minus_measured": {"volume": 0.91, "a": 0.138, "c": 0.42}, "volume_above_measured_percent": 6.4, "magnetic_order": "antiferromagnetic, undecided"}, {"method": "vdW-DF3-opt2", "program": "VASP 6.6.1", "values": {"volume": 14.4, "a": 7.544, "c": 16.193}, "minus_measured": {"volume": 0.21, "a": 0.028, "c": 0.116}, "volume_above_measured_percent": 1.5, "magnetic_order": "antiferromagnetic, undecided"}], "meta-GGAs": [{"method": "LAK", "program": "VASP 6.6.1", "values": {"volume": 14.47, "a": 7.547, "c": 16.261}, "minus_measured": {"volume": 0.28, "a": 0.031, "c": 0.184}, "volume_above_measured_percent": 2.0, "magnetic_order": "antiferromagnetic, undecided"}, {"method": "MS2", "program": "VASP 6.6.1", "values": {"volume": 14.38, "a": 7.519, "c": 16.284}, "minus_measured": {"volume": 0.19, "a": 0.003, "c": 0.207}, "volume_above_measured_percent": 1.4, "magnetic_order": "ferromagnetic, undecided"}, {"method": "revTPSS", "program": "VASP 6.6.1", "values": {"volume": 14.6, "a": 7.562, "c": 16.338}, "minus_measured": {"volume": 0.41, "a": 0.046, "c": 0.261}, "volume_above_measured_percent": 2.9, "magnetic_order": "ferromagnetic, undecided"}, {"method": "r²SCAN", "program": "our DFT code", "values": {"volume": 14.37, "a": 7.531, "c": 16.211}, "minus_measured": {"volume": 0.18, "a": 0.015, "c": 0.134}, "volume_above_measured_percent": 1.2, "magnetic_order": "antiferromagnetic, undecided", "vCPU_hours": 1.5, "longest_run": "Our DFT code, r²SCAN single point with band energies (64 atoms, 75 k-points, bands at 34 k-points, spin-polarised): 65 s on 16 vCPUs (AMD EPYC)"}, {"method": "r²SCAN", "program": "VASP 6.6.1", "values": {"volume": 14.38, "a": 7.527, "c": 16.245}, "minus_measured": {"volume": 0.19, "a": 0.011, "c": 0.168}, "volume_above_measured_percent": 1.3, "magnetic_order": "antiferromagnetic, undecided"}, {"method": "r²SCAN+D3", "program": "our DFT code", "caution": "Some of these results are doubtful; see the notes after them.", "values": {"volume": 14.22, "a": 7.519, "c": 16.1}, "minus_measured": {"volume": 0.03, "a": 0.003, "c": 0.023}, "volume_above_measured_percent": 0.2, "magnetic_order": "antiferromagnetic, undecided", "vCPU_hours": 1.6, "longest_run": "Our DFT code, r²SCAN+D3 single point with band energies (64 atoms, 75 k-points, bands at 19 k-points, spin-polarised): 53 s on 16 vCPUs (AMD EPYC)"}, {"method": "r²SCAN+D4", "program": "our DFT code", "values": {"volume": 14.24, "a": 7.52, "c": 16.121}, "minus_measured": {"volume": 0.05, "a": 0.004, "c": 0.044}, "volume_above_measured_percent": 0.4, "magnetic_order": "antiferromagnetic, undecided", "vCPU_hours": 1.6, "longest_run": "Our DFT code, r²SCAN+D4 relaxation (64 atoms, 18 k-points, spin-polarised, 6 steps): 53 s on 16 vCPUs (AMD EPYC)"}, {"method": "r²SCAN+rVV10", "program": "our DFT code", "values": {"volume": 14.2, "a": 7.52, "c": 16.075}, "minus_measured": {"volume": 0.01, "a": 0.004, "c": -0.002}, "volume_above_measured_percent": 0.1, "magnetic_order": "antiferromagnetic, undecided", "vCPU_hours": 1.7, "longest_run": "Our DFT code, r²SCAN+rVV10 single point with band energies (64 atoms, 75 k-points, bands at 20 k-points, spin-polarised): 71 s on 16 vCPUs (AMD EPYC)"}], "functionals with a Hubbard U": [{"method": "PBE+U", "program": "our DFT code", "values": {"volume": 14.89, "a": 7.612, "c": 16.442}, "minus_measured": {"volume": 0.7, "a": 0.096, "c": 0.365}, "volume_above_measured_percent": 4.9, "magnetic_order": "ferromagnetic, undecided", "vCPU_hours": 1.8, "longest_run": "Our DFT code, PBE+U search for the lowest filling of the orbitals (64 atoms, 4 k-points, spin-polarised, light settings): 76 s on 16 vCPUs (AMD EPYC)"}, {"method": "r²SCAN+U", "program": "our DFT code", "values": {"volume": 14.42, "a": 7.553, "c": 16.181}, "minus_measured": {"volume": 0.23, "a": 0.037, "c": 0.104}, "volume_above_measured_percent": 1.6, "magnetic_order": "ferromagnetic, undecided", "vCPU_hours": 2.2, "longest_run": "Our DFT code, r²SCAN+U search for the lowest filling of the orbitals (64 atoms, 4 k-points, spin-polarised, light settings): 2.2 min on 4 vCPUs (AMD EPYC)"}], "hybrid functionals": [{"method": "B3LYP", "program": "our DFT code", "values": {"volume": 14.77, "a": 7.579, "c": 16.454}, "minus_measured": {"volume": 0.58, "a": 0.063, "c": 0.377}, "volume_above_measured_percent": 4.1, "magnetic_order": "antiferromagnetic, undecided", "vCPU_hours": 13, "longest_run": "Our DFT code, B3LYP single point (64 atoms, 4 k-points, spin-polarised): 9.1 min on 32 vCPUs (Intel Xeon)"}, {"method": "HSE06", "program": "our DFT code", "values": {"volume": 14.48, "a": 7.54, "c": 16.297}, "minus_measured": {"volume": 0.29, "a": 0.024, "c": 0.22}, "volume_above_measured_percent": 2.0, "magnetic_order": "antiferromagnetic, undecided", "vCPU_hours": 10, "longest_run": "Our DFT code, HSE06 single point (64 atoms, 4 k-points, spin-polarised): 3.6 min on 32 vCPUs (AMD EPYC)"}, {"method": "HSE06+D3", "program": "our DFT code", "caution": "Some of these results are doubtful; see the notes after them.", "values": {"volume": 14.12, "a": 7.51, "c": 16.019}, "minus_measured": {"volume": -0.07, "a": -0.006, "c": -0.058}, "volume_above_measured_percent": -0.5, "magnetic_order": "antiferromagnetic, undecided", "vCPU_hours": 11, "longest_run": "Our DFT code, HSE06+D3 single point (64 atoms, 4 k-points, spin-polarised): 10 min on 16 vCPUs (Intel Xeon)"}, {"method": "HSEsol", "program": "our DFT code", "values": {"volume": 14.13, "a": 7.492, "c": 16.108}, "minus_measured": {"volume": -0.06, "a": -0.024, "c": 0.031}, "volume_above_measured_percent": -0.4, "magnetic_order": "antiferromagnetic, undecided", "vCPU_hours": 55, "longest_run": "Our DFT code, HSEsol relaxation (64 atoms, 4 k-points, spin-polarised, 8 steps): 25 min on 32 vCPUs (Intel Xeon)"}, {"method": "PBE0", "program": "our DFT code", "values": {"volume": 14.46, "a": 7.539, "c": 16.287}, "minus_measured": {"volume": 0.27, "a": 0.023, "c": 0.21}, "volume_above_measured_percent": 1.9, "magnetic_order": "antiferromagnetic, undecided", "vCPU_hours": 12, "longest_run": "Our DFT code, PBE0 single point (64 atoms, 4 k-points, spin-polarised): 6.8 min on 32 vCPUs (Intel Xeon)"}, {"method": "r²SCAN0", "program": "our DFT code", "values": {"volume": 14.22, "a": 7.514, "c": 16.116}, "minus_measured": {"volume": 0.03, "a": -0.002, "c": 0.039}, "volume_above_measured_percent": 0.2, "magnetic_order": "antiferromagnetic, undecided", "vCPU_hours": 11, "longest_run": "Our DFT code, r²SCAN0 single point (64 atoms, 4 k-points, spin-polarised): 4.7 min on 32 vCPUs (Intel Xeon)"}, {"method": "r²SCANh", "program": "our DFT code", "values": {"volume": 14.3, "a": 7.524, "c": 16.165}, "minus_measured": {"volume": 0.11, "a": 0.008, "c": 0.088}, "volume_above_measured_percent": 0.8, "magnetic_order": "antiferromagnetic, undecided", "vCPU_hours": 9.4, "longest_run": "Our DFT code, r²SCANh single point (64 atoms, 4 k-points, spin-polarised): 3.0 min on 32 vCPUs (AMD EPYC)"}]}, "without_a_value": [{"methods": ["SCAN in VASP"], "why": "Our set-up doesn't run it."}, {"methods": ["OFR2 in VASP"], "why": "Our set-up doesn't run it."}, {"methods": ["AFQMC on the volume"], "why": "Our set-up doesn't run it: As it's set up here, AFQMC walks closed shells at one k-point, so it takes only an insulator without moments, and this crystal isn't one."}], "notes_on_the_results": {"notes_on_several_methods": [{"methods": ["PBE+D3", "revPBE+D3", "r²SCAN+D3", "HSE06+D3"], "note": "D3's coefficients change steeply with this crystal's size, which may have given it a false cell, energy, modulus or magnetic order."}]}}